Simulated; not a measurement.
{"formula": "Fe3Si", "space_group": "Fm-3m", "property": "magnetic order and moments", "units": {"net spin moment": "μB per formula unit", "spin moment of Fe": "μB"}, "notes": ["A real order can be non-collinear, or repeat over a longer distance than any of the few arrangements that are calculated.", "A measured moment includes the orbital part, which a calculation without spin–orbit coupling leaves out.", "An ordered moment that is measured by neutrons includes the orbital part, and in an antiferromagnet is lowered by zero-point fluctuations of the spins, while a calculated one is the spin within a sphere.", "An atom's calculated moment is the spin within a sphere whose radius is about 0.4 of its shortest bond. That isn't what is measured: in an ionic crystal it leaves out part of the ion's spin, a tenth in one test. So no difference from a measured moment is worked out.", "The measured volume is a single paper's, mostly at room temperature, and other papers' can differ from it by 1 or 2%.", "A ground state's magnetic order is among collinear orders.", "A ground state's net spin moment is of the spins alone.", "A ground state's spin moment of Fe is of the spin within an atomic sphere.", "A hybrid's magnetic order is among a few collinear orders from r²SCAN's search.", "The starting structure is a measured one from the Crystallography Open Database, with 4 atoms in the primitive cell.", "Each ground state has the lowest of a few collinear magnetic orders, which needn't be the real crystal's.", "A method without structure_from relaxed the crystal itself. Its time sums all of its runs on this crystal, with any search of magnetic orders. A method with structure_from starts from that ground state, whose runs its time leaves out, and so does one with relaxed_again_from, which then relaxes the crystal by its own method. Runs on elements and free atoms, which many crystals share, are mostly left out too. Machines differ, so like runs' times can differ severalfold. K-points are counted before symmetry."], "measured": [{"quantity": "magnetic order", "value": "ferromagnetic", "conditions": "at 300 K, by magnetometry, on a polycrystal", "source": "Wang et al., arXiv:2405.01800, 2024"}, {"quantity": "net moment", "value": 4.8, "conditions": "roughly", "source": "quoted by Ležaić et al., arXiv:1012.3463, 2010"}, {"quantity": "ordered moment of Fe", "value": 2.2, "conditions": "the larger of two, with eight Fe neighbours", "source": "quoted by Karel et al., Physical Review B, 2015"}], "calculated": {"the local density approximation": [{"method": "LDA", "program": "our DFT code", "values": {"magnetic order": "ferromagnetic", "net spin moment": 4.0, "spin moment of Fe": 2.32}, "minus_measured": {"net spin moment": -0.8}, "volume_above_measured_percent": -10.3, "vCPU_hours": 0.44, "longest_run": "Our DFT code, LDA single point (8 atoms, 512 k-points, spin-polarised, light settings): 43 s on 4 vCPUs (Intel Xeon)"}], "GGAs": [{"method": "AM05", "program": "VASP 6.6.1", "values": {"magnetic order": "ferromagnetic", "net spin moment": 4.79, "spin moment of Fe": 2.47}, "minus_measured": {"net spin moment": -0.01}, "volume_above_measured_percent": -7.2}, {"method": "BLYP", "program": "our DFT code", "values": {"magnetic order": "ferromagnetic", "net spin moment": 5.09, "spin moment of Fe": 2.53}, "minus_measured": {"net spin moment": 0.29}, "volume_above_measured_percent": 1.0, "vCPU_hours": 0.76, "longest_run": "Our DFT code, BLYP relaxation (16 atoms, 210 k-points, spin-polarised, 7 steps): 70 s on 16 vCPUs (Intel Xeon)"}, {"method": "PBE", "program": "our DFT code", "values": {"magnetic order": "ferromagnetic", "net spin moment": 5.0, "spin moment of Fe": 2.53}, "minus_measured": {"net spin moment": 0.2}, "volume_above_measured_percent": -3.2, "vCPU_hours": 0.32, "longest_run": "Our DFT code, PBE single point (8 atoms, 512 k-points, spin-polarised, light settings): 50 s on 4 vCPUs (Intel Xeon)"}, {"method": "PBEsol", "program": "our DFT code", "values": {"magnetic order": "ferromagnetic", "net spin moment": 4.72, "spin moment of Fe": 2.46}, "minus_measured": {"net spin moment": -0.08}, "volume_above_measured_percent": -6.9, "vCPU_hours": 0.49, "longest_run": "Our DFT code, PBEsol relaxation (4 atoms, 17×17×17 k-mesh, spin-polarised, 5 steps): 56 s on 4 vCPUs (Intel Xeon)"}, {"method": "revPBE", "program": "our DFT code", "values": {"magnetic order": "ferromagnetic", "net spin moment": 5.13, "spin moment of Fe": 2.56}, "minus_measured": {"net spin moment": 0.33}, "volume_above_measured_percent": -1.4, "vCPU_hours": 0.68, "longest_run": "Our DFT code, revPBE relaxation (4 atoms, 17×17×17 k-mesh, spin-polarised, 4 steps): 51 s on 4 vCPUs (Intel Xeon)"}, {"method": "RPBE", "program": "our DFT code", "values": {"magnetic order": "ferromagnetic", "net spin moment": 5.17, "spin moment of Fe": 2.58}, "minus_measured": {"net spin moment": 0.37}, "volume_above_measured_percent": -0.8, "vCPU_hours": 0.61, "longest_run": "Our DFT code, RPBE relaxation (16 atoms, 210 k-points, spin-polarised, 7 steps): 47 s on 16 vCPUs (AMD EPYC)"}], "GGAs with dispersion forces": [{"method": "BEEF-vdW", "program": "VASP 6.6.1", "values": {"magnetic order": "ferromagnetic", "net spin moment": 5.26, "spin moment of Fe": 2.6}, "minus_measured": {"net spin moment": 0.46}, "volume_above_measured_percent": -2.1}, {"method": "optB86b-vdW", "program": "VASP 6.6.1", "values": {"magnetic order": "ferromagnetic", "net spin moment": 4.95, "spin moment of Fe": 2.52}, "minus_measured": {"net spin moment": 0.15}, "volume_above_measured_percent": -4.9}, {"method": "optB88-vdW", "program": "VASP 6.6.1", "values": {"magnetic order": "ferromagnetic", "net spin moment": 4.96, "spin moment of Fe": 2.51}, "minus_measured": {"net spin moment": 0.16}, "volume_above_measured_percent": -3.4}, {"method": "PBE+D3", "program": "our DFT code", "values": {"magnetic order": "ferromagnetic", "net spin moment": 4.82, "spin moment of Fe": 2.48}, "minus_measured": {"net spin moment": 0.02}, "volume_above_measured_percent": -6.0, "vCPU_hours": 0.4, "longest_run": "Our DFT code, PBE+D3 single point (4 atoms, 9×9×9 k-mesh, spin-polarised, light settings): 43 s on 4 vCPUs (Intel Xeon)"}, {"method": "rev-vdW-DF2", "program": "VASP 6.6.1", "values": {"magnetic order": "ferromagnetic", "net spin moment": 4.93, "spin moment of Fe": 2.51}, "minus_measured": {"net spin moment": 0.13}, "volume_above_measured_percent": -4.8}, {"method": "revPBE+D3", "program": "our DFT code", "values": {"magnetic order": "ferromagnetic", "net spin moment": 4.82, "spin moment of Fe": 2.49}, "minus_measured": {"net spin moment": 0.02}, "volume_above_measured_percent": -6.9, "vCPU_hours": 0.39, "longest_run": "Our DFT code, revPBE+D3 single point (8 atoms, 512 k-points, spin-polarised, light settings): 31 s on 4 vCPUs (AMD EPYC)"}, {"method": "rVV10", "program": "VASP 6.6.1", "values": {"magnetic order": "ferromagnetic", "net spin moment": 4.77, "spin moment of Fe": 2.46}, "minus_measured": {"net spin moment": -0.03}, "volume_above_measured_percent": -2.4}, {"method": "vdW-DF-cx", "program": "VASP 6.6.1", "values": {"magnetic order": "ferromagnetic", "net spin moment": 4.91, "spin moment of Fe": 2.51}, "minus_measured": {"net spin moment": 0.11}, "volume_above_measured_percent": -6.0}, {"method": "vdW-DF2", "program": "VASP 6.6.1", "values": {"magnetic order": "ferromagnetic", "net spin moment": 5.04, "spin moment of Fe": 2.52}, "minus_measured": {"net spin moment": 0.24}, "volume_above_measured_percent": 2.6}, {"method": "vdW-DF3-opt2", "program": "VASP 6.6.1", "values": {"magnetic order": "ferromagnetic", "net spin moment": 4.89, "spin moment of Fe": 2.5}, "minus_measured": {"net spin moment": 0.09}, "volume_above_measured_percent": -5.1}], "meta-GGAs": [{"method": "LAK", "program": "VASP 6.6.1", "values": {"magnetic order": "ferromagnetic", "net spin moment": 7.62, "spin moment of Fe": 2.85}, "minus_measured": {"net spin moment": 2.82}, "volume_above_measured_percent": 5.3}, {"method": "MS2", "program": "VASP 6.6.1", "qualified_as": {"magnetic order": "undecided", "net spin moment": "in its own antiferromagnetic order"}, "notes": ["In our tests on magnetic metals, MS2's runs in VASP on one structure settled in states up to 0.17 eV per atom apart."], "values": {"magnetic order": "antiferromagnetic", "net spin moment": 0.0, "spin moment of Fe": 2.44}, "minus_measured": {"net spin moment": -4.8}, "volume_above_measured_percent": -6.0}, {"method": "OFR2", "program": "VASP 6.6.1", "values": {"magnetic order": "ferromagnetic", "net spin moment": 4.96, "spin moment of Fe": 2.53}, "minus_measured": {"net spin moment": 0.16}, "volume_above_measured_percent": -6.3}, {"method": "revTPSS", "program": "VASP 6.6.1", "qualified_as": {"magnetic order": "undecided"}, "caution": "Some of these results are doubtful; see the notes after them.", "values": {"magnetic order": "ferromagnetic", "net spin moment": 4.9, "spin moment of Fe": 2.51}, "minus_measured": {"net spin moment": 0.1}, "volume_above_measured_percent": -6.9, "notes_on_the_results": {"notes": ["Started afresh as the opposed orders were, parallel spins lie at −372 meV per Fe too, with another filling of the orbitals. So the differences from parallel spins in the list aren't couplings of the spins and aren't counted as such, and the order is in doubt."]}}, {"method": "r²SCAN", "program": "our DFT code", "notes": ["In our tests r²SCAN made most magnetic metals' net moments too large, a few by over half. A weak moment can be several times too large, and even a large one may not be real."], "values": {"magnetic order": "ferromagnetic", "net spin moment": 6.55, "spin moment of Fe": 2.65}, "minus_measured": {"net spin moment": 1.75}, "volume_above_measured_percent": -2.1, "vCPU_hours": 2.5, "longest_run": "Our DFT code, r²SCAN relaxation (16 atoms, 210 k-points, spin-polarised, 7 steps): 2.5 min on 16 vCPUs (Intel Xeon)"}, {"method": "r²SCAN", "program": "VASP 6.6.1", "notes": ["In our tests r²SCAN made most magnetic metals' net moments too large, a few by over half. A weak moment can be several times too large, and even a large one may not be real."], "values": {"magnetic order": "ferromagnetic", "net spin moment": 6.55, "spin moment of Fe": 2.65}, "minus_measured": {"net spin moment": 1.75}, "volume_above_measured_percent": -2.4}, {"method": "r²SCAN+D3", "program": "our DFT code", "notes": ["In our tests, without D3, r²SCAN made most magnetic metals' net moments too large, a few by over half. A weak moment can be several times too large, and even a large one may not be real."], "values": {"magnetic order": "ferromagnetic", "net spin moment": 6.44, "spin moment of Fe": 2.64}, "minus_measured": {"net spin moment": 1.64}, "volume_above_measured_percent": -3.6, "vCPU_hours": 1.8, "longest_run": "Our DFT code, r²SCAN+D3 relaxation (16 atoms, 210 k-points, spin-polarised, 10 steps): 2.4 min on 16 vCPUs (AMD EPYC)"}, {"method": "r²SCAN+D4", "program": "our DFT code", "notes": ["In our tests, without D4, r²SCAN made most magnetic metals' net moments too large, a few by over half. A weak moment can be several times too large, and even a large one may not be real."], "values": {"magnetic order": "ferromagnetic", "net spin moment": 6.48, "spin moment of Fe": 2.64}, "minus_measured": {"net spin moment": 1.68}, "volume_above_measured_percent": -3.1, "vCPU_hours": 1.7, "longest_run": "Our DFT code, r²SCAN+D4 single point (8 atoms, 512 k-points, spin-polarised, light settings): 2.5 min on 4 vCPUs (AMD EPYC)"}, {"method": "r²SCAN+rVV10", "program": "our DFT code", "notes": ["In our tests, without rVV10, r²SCAN made most magnetic metals' net moments too large, a few by over half. A weak moment can be several times too large, and even a large one may not be real."], "values": {"magnetic order": "ferromagnetic", "net spin moment": 6.48, "spin moment of Fe": 2.64}, "minus_measured": {"net spin moment": 1.68}, "volume_above_measured_percent": -3.0, "vCPU_hours": 2.2, "longest_run": "Our DFT code, r²SCAN+rVV10 relaxation (16 atoms, 210 k-points, spin-polarised, 8 steps): 2.6 min on 16 vCPUs (Intel Xeon)"}], "hybrid functionals": [{"method": "B3LYP", "program": "our DFT code", "notes": ["In a magnetic alloy or element, B3LYP has several states of the d orbitals, and one of lower symmetry may lie below this one. In our tests in HSE06 one did in four of eight such metals, by 0.04 to 0.21 eV per atom. Opposed spins can themselves lower the symmetry and reach such a state, so the difference between the two orders may be off by as much."], "values": {"magnetic order": "ferrimagnetic", "net spin moment": 0.19, "spin moment of Fe": 2.91}, "minus_measured": {"net spin moment": -4.61}, "volume_above_measured_percent": 9.9, "vCPU_hours": 13, "longest_run": "Our DFT code, B3LYP relaxation (8 atoms, 256 k-points, spin-polarised, 7 steps): 16 min on 16 vCPUs (AMD EPYC)"}, {"method": "HSE06", "program": "our DFT code", "qualified_as": {"net spin moment": "in its own antiferromagnetic order"}, "notes": ["In a magnetic alloy or element, HSE06 has several states of the d orbitals, and one of lower symmetry may lie below this one. In our tests in HSE06 one did in four of eight such metals, by 0.04 to 0.21 eV per atom. Opposed spins can themselves lower the symmetry and reach such a state, so the difference between the two orders may be off by as much."], "values": {"magnetic order": "antiferromagnetic", "net spin moment": 0.0, "spin moment of Fe": 3.0}, "minus_measured": {"net spin moment": -4.8}, "volume_above_measured_percent": 8.1, "vCPU_hours": 8.5, "longest_run": "Our DFT code, HSE06 relaxation (8 atoms, 256 k-points, spin-polarised, 6 steps): 9.3 min on 16 vCPUs (AMD EPYC)"}, {"method": "HSE06+D3", "program": "our DFT code", "qualified_as": {"magnetic order": "undecided", "net spin moment": "in its own antiferromagnetic order"}, "notes": ["In a magnetic alloy or element, HSE06+D3 has several states of the d orbitals, and one of lower symmetry may lie below this one. In our tests in HSE06 one did in four of eight such metals, by 0.04 to 0.21 eV per atom. Opposed spins can themselves lower the symmetry and reach such a state, so the difference between the two orders may be off by as much."], "values": {"magnetic order": "antiferromagnetic", "net spin moment": 0.0, "spin moment of Fe": 2.95}, "minus_measured": {"net spin moment": -4.8}, "volume_above_measured_percent": 2.4, "vCPU_hours": 6.3, "longest_run": "Our DFT code, HSE06+D3 relaxation (8 atoms, 256 k-points, spin-polarised, 5 steps): 5.8 min on 16 vCPUs (AMD EPYC)"}, {"method": "HSEsol", "program": "our DFT code", "qualified_as": {"magnetic order": "undecided"}, "notes": ["In a magnetic alloy or element, HSEsol has several states of the d orbitals, and one of lower symmetry may lie below this one. In our tests in HSE06 one did in four of eight such metals, by 0.04 to 0.21 eV per atom. Opposed spins can themselves lower the symmetry and reach such a state, so the difference between the two orders may be off by as much."], "values": {"magnetic order": "ferromagnetic", "net spin moment": 8.01, "spin moment of Fe": 2.88}, "minus_measured": {"net spin moment": 3.21}, "volume_above_measured_percent": 0.9, "vCPU_hours": 5.8, "longest_run": "Our DFT code, HSEsol relaxation (8 atoms, 256 k-points, spin-polarised, 5 steps): 14 min on 16 vCPUs (AMD EPYC)"}, {"method": "PBE0", "program": "our DFT code", "notes": ["In a magnetic alloy or element, PBE0 has several states of the d orbitals, and one of lower symmetry may lie below this one. In our tests in HSE06 one did in four of eight such metals, by 0.04 to 0.21 eV per atom. Opposed spins can themselves lower the symmetry and reach such a state, so the difference between the two orders may be off by as much."], "values": {"magnetic order": "ferrimagnetic", "net spin moment": 0.19, "spin moment of Fe": 2.99}, "minus_measured": {"net spin moment": -4.61}, "volume_above_measured_percent": 7.3, "vCPU_hours": 13, "longest_run": "Our DFT code, PBE0 relaxation (8 atoms, 256 k-points, spin-polarised, 6 steps): 21 min on 16 vCPUs (AMD EPYC)"}, {"method": "r²SCAN0", "program": "our DFT code", "qualified_as": {"net spin moment": "in its own antiferromagnetic order"}, "notes": ["In a magnetic alloy or element, r²SCAN0 has several states of the d orbitals, and one of lower symmetry may lie below this one. In our tests in HSE06 one did in four of eight such metals, by 0.04 to 0.21 eV per atom. Opposed spins can themselves lower the symmetry and reach such a state, so the difference between the two orders may be off by as much."], "values": {"magnetic order": "antiferromagnetic", "net spin moment": 0.0, "spin moment of Fe": 3.09}, "minus_measured": {"net spin moment": -4.8}, "volume_above_measured_percent": 9.2, "vCPU_hours": 16, "longest_run": "Our DFT code, r²SCAN0 relaxation (8 atoms, 256 k-points, spin-polarised, 8 steps): 22 min on 16 vCPUs (Intel Xeon)"}, {"method": "r²SCANh", "program": "our DFT code", "notes": ["In a magnetic alloy or element, r²SCANh has several states of the d orbitals, and one of lower symmetry may lie below this one. In our tests in HSE06 one did in four of eight such metals, by 0.04 to 0.21 eV per atom. Opposed spins can themselves lower the symmetry and reach such a state, so the difference between the two orders may be off by as much."], "values": {"magnetic order": "ferromagnetic", "net spin moment": 7.15, "spin moment of Fe": 2.77}, "minus_measured": {"net spin moment": 2.35}, "volume_above_measured_percent": -0.6, "vCPU_hours": 5.2, "longest_run": "Our DFT code, r²SCANh relaxation (8 atoms, 256 k-points, spin-polarised, 5 steps): 8.9 min on 16 vCPUs (AMD EPYC)"}]}, "without_a_value": [{"methods": ["PBE+U in our DFT code"], "why": "Our set-up doesn't run it: PBE+U's Hubbard U and elements' energies were fitted to oxides, and don't hold in an alloy."}, {"methods": ["SCAN in VASP"], "why": "Our set-up doesn't run it."}], "notes_on_the_results": {"notes_on_several_methods": [{"methods": ["B3LYP", "HSE06", "HSE06+D3", "PBE0", "r²SCAN0"], "note": "Its relaxed structure has space group R-3m."}]}}